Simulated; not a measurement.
{"formula": "NdVO4", "space_group": "I4_1/amd", "property": "magnetic order and moments", "units": {}, "notes": ["A real order can be non-collinear, or repeat over a longer distance than any of the few arrangements that are calculated.", "A calculated order is given here only by its sort, so an antiferromagnetic one may have another pattern than the measured one.", "The measured volume is a single paper's, mostly at room temperature, and other papers' can differ from it by 1 or 2%.", "The starting structure is a measured one from the Crystallography Open Database, with 12 atoms in the primitive cell.", "Our PAW files hold the 4f electrons of Nd in the core, as those of a trivalent ion, so its 4f moments and levels are left out unless a method treats that shell by name.", "The ground states with a U are in PBE+U (U = 2.4 eV on V).", "A method without structure_from relaxed the crystal itself. Its time sums all of its runs on this crystal, with any search of magnetic orders. A method with structure_from starts from that ground state, whose runs its time leaves out, and so does one with relaxed_again_from, which then relaxes the crystal by its own method. Runs on elements and free atoms, which many crystals share, are mostly left out too. Machines differ, so like runs' times can differ severalfold. K-points are counted before symmetry."], "measured": [{"quantity": "magnetic order of Nd", "value": "antiferromagnetic", "conditions": "of the Nd moments, in a canted G-type pattern, by neutron diffraction", "source": "Palacios et al., Physical Review B, 2018", "remark": "The calculation holds the 4f electrons of Nd in the core, and so leaves out their moments."}], "calculated": {"the local density approximation": [{"method": "LDA, among collinear orders", "program": "our DFT code", "values": {"magnetic order of Nd": "none"}, "volume_above_measured_percent": -3.2, "vCPU_hours": 0.062, "longest_run": "Our DFT code, LDA relaxation (12 atoms, 32 k-points, 7 steps): 10 s on 4 vCPUs (AMD EPYC)"}], "GGAs": [{"method": "AM05, among collinear orders", "program": "VASP 6.6.1", "values": {"magnetic order of Nd": "none"}, "volume_above_measured_percent": 0.1}, {"method": "BLYP, among collinear orders", "program": "our DFT code", "values": {"magnetic order of Nd": "none"}, "volume_above_measured_percent": 6.2, "vCPU_hours": 0.07, "longest_run": "Our DFT code, BLYP relaxation (12 atoms, 32 k-points, 6 steps): 12 s on 4 vCPUs (AMD EPYC)"}, {"method": "PBE, among collinear orders", "program": "VASP 6.6.1", "values": {"magnetic order of Nd": "none"}, "volume_above_measured_percent": 2.9}, {"method": "PBE, among collinear orders", "program": "our DFT code", "values": {"magnetic order of Nd": "none"}, "volume_above_measured_percent": 3.2, "vCPU_hours": 0.07, "longest_run": "Our DFT code, PBE relaxation (12 atoms, 45 k-points, 6 steps): 14 s on 4 vCPUs (AMD EPYC)"}, {"method": "PBEsol, among collinear orders", "program": "our DFT code", "values": {"magnetic order of Nd": "none"}, "volume_above_measured_percent": -0.4, "vCPU_hours": 0.061, "longest_run": "Our DFT code, PBEsol relaxation (12 atoms, 45 k-points, 5 steps): 10 s on 4 vCPUs (AMD EPYC)"}, {"method": "PBEsol, among collinear orders", "program": "VASP 6.6.1", "values": {"magnetic order of Nd": "none"}, "volume_above_measured_percent": -0.6}, {"method": "revPBE, among collinear orders", "program": "our DFT code", "values": {"magnetic order of Nd": "none"}, "volume_above_measured_percent": 5.4, "vCPU_hours": 0.061, "longest_run": "Our DFT code, revPBE relaxation (12 atoms, 45 k-points, 7 steps): 12 s on 4 vCPUs (AMD EPYC)"}, {"method": "RPBE, among collinear orders", "program": "our DFT code", "values": {"magnetic order of Nd": "none"}, "volume_above_measured_percent": 6.2, "vCPU_hours": 0.063, "longest_run": "Our DFT code, RPBE relaxation (12 atoms, 45 k-points, 7 steps): 12 s on 4 vCPUs (AMD EPYC)"}], "GGAs with dispersion forces": [{"method": "BEEF-vdW, among collinear orders", "program": "VASP 6.6.1", "values": {"magnetic order of Nd": "none"}, "volume_above_measured_percent": 4.3}, {"method": "optB86b-vdW, among collinear orders", "program": "VASP 6.6.1", "values": {"magnetic order of Nd": "none"}, "volume_above_measured_percent": 1.0}, {"method": "optB88-vdW, among collinear orders", "program": "VASP 6.6.1", "values": {"magnetic order of Nd": "none"}, "volume_above_measured_percent": 1.8}, {"method": "PBE+D3, among collinear orders", "program": "our DFT code", "values": {"magnetic order of Nd": "none"}, "volume_above_measured_percent": 1.2, "vCPU_hours": 0.083, "longest_run": "Our DFT code, PBE+D3 relaxation (12 atoms, 45 k-points, 8 steps): 21 s on 4 vCPUs (AMD EPYC)"}, {"method": "rev-vdW-DF2, among collinear orders", "program": "VASP 6.6.1", "values": {"magnetic order of Nd": "none"}, "volume_above_measured_percent": 1.2}, {"method": "revPBE+D3, among collinear orders", "program": "our DFT code", "values": {"magnetic order of Nd": "none"}, "volume_above_measured_percent": 1.6, "vCPU_hours": 0.069, "longest_run": "Our DFT code, revPBE+D3 relaxation (12 atoms, 45 k-points, 7 steps): 12 s on 4 vCPUs (AMD EPYC)"}, {"method": "rVV10, among collinear orders", "program": "VASP 6.6.1", "values": {"magnetic order of Nd": "none"}, "volume_above_measured_percent": 3.4}, {"method": "vdW-DF-cx, among collinear orders", "program": "VASP 6.6.1", "values": {"magnetic order of Nd": "none"}, "volume_above_measured_percent": 0.2}, {"method": "vdW-DF2, among collinear orders", "program": "VASP 6.6.1", "values": {"magnetic order of Nd": "none"}, "volume_above_measured_percent": 7.4}, {"method": "vdW-DF3-opt2, among collinear orders", "program": "VASP 6.6.1", "values": {"magnetic order of Nd": "none"}, "volume_above_measured_percent": 0.8}], "meta-GGAs": [{"method": "LAK, among collinear orders", "program": "VASP 6.6.1", "values": {"magnetic order of Nd": "none"}, "volume_above_measured_percent": 2.8}, {"method": "MS2, among collinear orders", "program": "VASP 6.6.1", "values": {"magnetic order of Nd": "none"}, "volume_above_measured_percent": 0.0}, {"method": "revTPSS, among collinear orders", "program": "VASP 6.6.1", "values": {"magnetic order of Nd": "none"}, "volume_above_measured_percent": 1.5}, {"method": "r²SCAN+D3, among collinear orders", "program": "our DFT code", "values": {"magnetic order of Nd": "none"}, "volume_above_measured_percent": 0.2, "vCPU_hours": 0.073, "longest_run": "Our DFT code, r²SCAN+D3 single point (12 atoms, 4×4×4 k-mesh, spin-polarised): 9 s on 4 vCPUs (AMD EPYC)"}, {"method": "r²SCAN+D4, among collinear orders", "program": "our DFT code", "values": {"magnetic order of Nd": "none"}, "volume_above_measured_percent": 0.3, "vCPU_hours": 0.078, "longest_run": "Our DFT code, r²SCAN+D4 relaxation (12 atoms, 45 k-points, 6 steps): 13 s on 4 vCPUs (AMD EPYC)"}, {"method": "r²SCAN+rVV10, among collinear orders", "program": "our DFT code", "values": {"magnetic order of Nd": "none"}, "volume_above_measured_percent": 0.0, "vCPU_hours": 0.077, "longest_run": "Our DFT code, r²SCAN+rVV10 relaxation (12 atoms, 45 k-points, 6 steps): 9 s on 4 vCPUs (AMD EPYC)"}, {"method": "r²SCAN, among collinear orders", "program": "our DFT code", "values": {"magnetic order of Nd": "none"}, "volume_above_measured_percent": 1.0, "vCPU_hours": 0.11, "longest_run": "Our DFT code, r²SCAN relaxation (12 atoms, 45 k-points, 6 steps): 39 s on 4 vCPUs (Intel Xeon)"}, {"method": "r²SCAN, among collinear orders", "program": "VASP 6.6.1", "values": {"magnetic order of Nd": "none"}, "volume_above_measured_percent": 0.9}, {"method": "SCAN, among collinear orders", "program": "VASP 6.6.1", "values": {"magnetic order of Nd": "none"}, "volume_above_measured_percent": 0.1}], "functionals with a Hubbard U": [{"method": "PBE+U, among collinear orders", "program": "our DFT code", "values": {"magnetic order of Nd": "none"}, "volume_above_measured_percent": 3.3, "vCPU_hours": 0.1, "longest_run": "Our DFT code, PBE+U relaxation (12 atoms, 45 k-points, 6 steps): 20 s on 4 vCPUs (AMD EPYC)"}], "hybrid functionals": [{"method": "B3LYP, among a few collinear orders from r²SCAN's search", "program": "our DFT code", "values": {"magnetic order of Nd": "none"}, "volume_above_measured_percent": 3.2, "vCPU_hours": 0.38, "longest_run": "Our DFT code, B3LYP relaxation (12 atoms, 3×3×3 k-mesh, 5 steps): 55 s on 16 vCPUs (AMD EPYC)"}, {"method": "HSE06+D3, among a few collinear orders from r²SCAN's search", "program": "our DFT code", "values": {"magnetic order of Nd": "none"}, "volume_above_measured_percent": -1.7, "vCPU_hours": 0.55, "longest_run": "Our DFT code, HSE06+D3 relaxation (12 atoms, 3×3×3 k-mesh, 5 steps): 78 s on 16 vCPUs (Intel Xeon)"}, {"method": "HSE06, among a few collinear orders from r²SCAN's search", "program": "our DFT code", "values": {"magnetic order of Nd": "none"}, "volume_above_measured_percent": 0.5, "vCPU_hours": 1.1, "longest_run": "Our DFT code, HSE06 relaxation (12 atoms, 3×3×3 k-mesh, 5 steps): 3.2 min on 16 vCPUs (Intel Xeon)"}, {"method": "HSEsol, among a few collinear orders from r²SCAN's search", "program": "our DFT code", "values": {"magnetic order of Nd": "none"}, "volume_above_measured_percent": -1.9, "vCPU_hours": 0.88, "longest_run": "Our DFT code, HSEsol relaxation (12 atoms, 3×3×3 k-mesh, 6 steps): 2.6 min on 16 vCPUs (AMD EPYC)"}, {"method": "PBE0, among a few collinear orders from r²SCAN's search", "program": "our DFT code", "values": {"magnetic order of Nd": "none"}, "volume_above_measured_percent": 0.5, "vCPU_hours": 0.56, "longest_run": "Our DFT code, PBE0 relaxation (12 atoms, 3×3×3 k-mesh, 5 steps): 87 s on 16 vCPUs (Intel Xeon)"}, {"method": "r²SCAN0, among a few collinear orders from r²SCAN's search", "program": "our DFT code", "values": {"magnetic order of Nd": "none"}, "volume_above_measured_percent": -0.6, "vCPU_hours": 0.43, "longest_run": "Our DFT code, r²SCAN0 relaxation (12 atoms, 3×3×3 k-mesh, 5 steps): 43 s on 16 vCPUs (AMD EPYC)"}, {"method": "r²SCANh, among a few collinear orders from r²SCAN's search", "program": "our DFT code", "values": {"magnetic order of Nd": "none"}, "volume_above_measured_percent": 0.3, "vCPU_hours": 0.4, "longest_run": "Our DFT code, r²SCANh relaxation (12 atoms, 3×3×3 k-mesh, 5 steps): 58 s on 16 vCPUs (AMD EPYC)"}]}, "without_a_value": [{"methods": ["r²SCAN in ABINIT"], "why": "Our set-up doesn't run it."}, {"methods": ["r²SCAN-L in VASP"], "why": "Our set-up doesn't run it."}, {"methods": ["OFR2 in VASP"], "why": "Our set-up doesn't run it."}]}